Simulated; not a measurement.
{"formula": "Ag2In2GeSe6", "space_group": "Cc", "property": "cell", "units": {"volume": "Å³ per atom", "a": "Å", "b": "Å", "c": "Å", "β": "degrees"}, "notes": ["The measured volume is a single paper's, mostly at room temperature, and other papers' can differ from it by 1 or 2%.", "A calculated cell leaves out zero-point and thermal expansion, unless its method names them.", "The starting structure is a measured one from the Crystallography Open Database, with 22 atoms in the primitive cell.", "The measured cell has been carried to the calculated one's setting, which needn't be its paper's.", "A method without structure_from relaxed the crystal itself. Its time sums all of its runs on this crystal, with any search of magnetic orders. A method with structure_from starts from that ground state, whose runs its time leaves out, and so does one with relaxed_again_from, which then relaxes the crystal by its own method. Runs on elements and free atoms, which many crystals share, are mostly left out too. Machines differ, so like runs' times can differ severalfold. K-points are counted before symmetry."], "measured": [{"quantity": "volume", "value": 25.76, "conditions": "at an unlisted temperature", "source": "Krykhovets et al., Journal of Alloys and Compounds, 1999; COD 1509808"}, {"quantity": "a", "value": 12.692, "conditions": "at an unlisted temperature", "source": "Krykhovets et al., Journal of Alloys and Compounds, 1999; COD 1509808"}, {"quantity": "b", "value": 7.492, "conditions": "at an unlisted temperature", "source": "Krykhovets et al., Journal of Alloys and Compounds, 1999; COD 1509808"}, {"quantity": "c", "value": 12.644, "conditions": "at an unlisted temperature", "source": "Krykhovets et al., Journal of Alloys and Compounds, 1999; COD 1509808"}, {"quantity": "β", "value": 109.5, "conditions": "at an unlisted temperature", "source": "Krykhovets et al., Journal of Alloys and Compounds, 1999; COD 1509808"}], "calculated": {"the local density approximation": [{"method": "LDA", "program": "our DFT code", "values": {"volume": 24.48, "a": 12.467, "b": 7.395, "c": 12.452, "β": 110.23}, "minus_measured": {"volume": -1.28, "a": -0.225, "b": -0.097, "c": -0.192, "β": 0.73}, "volume_above_measured_percent": -4.9, "vCPU_hours": 1.0, "longest_run": "Our DFT code, LDA single point with band energies (22 atoms, 63 k-points, bands at 90 k-points): 1.9 min on 16 vCPUs (Intel Xeon)"}], "GGAs": [{"method": "AM05", "program": "VASP 6.6.1", "values": {"volume": 26.31, "a": 12.796, "b": 7.557, "c": 12.707, "β": 109.58}, "minus_measured": {"volume": 0.55, "a": 0.104, "b": 0.065, "c": 0.063, "β": 0.08}, "volume_above_measured_percent": 2.1}, {"method": "BLYP", "program": "our DFT code", "values": {"volume": 30.49, "a": 13.411, "b": 7.892, "c": 13.403, "β": 108.97}, "minus_measured": {"volume": 4.73, "a": 0.719, "b": 0.4, "c": 0.759, "β": -0.53}, "volume_above_measured_percent": 18.4, "vCPU_hours": 1.2, "longest_run": "Our DFT code, BLYP single point with band energies (22 atoms, 32 k-points, bands at 80 k-points): 1.9 min on 16 vCPUs (Intel Xeon)"}, {"method": "PBE", "program": "VASP 6.6.1", "values": {"volume": 27.82, "a": 13.034, "b": 7.687, "c": 12.952, "β": 109.4}, "minus_measured": {"volume": 2.06, "a": 0.342, "b": 0.195, "c": 0.308, "β": -0.1}, "volume_above_measured_percent": 8.0}, {"method": "PBE", "program": "our DFT code", "values": {"volume": 27.8, "a": 13.026, "b": 7.679, "c": 12.961, "β": 109.38}, "minus_measured": {"volume": 2.04, "a": 0.334, "b": 0.187, "c": 0.317, "β": -0.12}, "volume_above_measured_percent": 7.9, "vCPU_hours": 0.67, "longest_run": "Our DFT code, PBE relaxation (22 atoms, 32 k-points, 7 steps): 51 s on 16 vCPUs (Intel Xeon)"}, {"method": "PBEsol", "program": "our DFT code", "values": {"volume": 25.55, "a": 12.65, "b": 7.5, "c": 12.609, "β": 109.97}, "minus_measured": {"volume": -0.21, "a": -0.042, "b": 0.008, "c": -0.035, "β": 0.47}, "volume_above_measured_percent": -0.8, "vCPU_hours": 0.82, "longest_run": "Our DFT code, PBEsol single point (22 atoms, 120 k-points): 63 s on 16 vCPUs (Intel Xeon)"}, {"method": "PBEsol", "program": "VASP 6.6.1", "values": {"volume": 25.57, "a": 12.66, "b": 7.508, "c": 12.596, "β": 109.98}, "minus_measured": {"volume": -0.19, "a": -0.032, "b": 0.016, "c": -0.048, "β": 0.48}, "volume_above_measured_percent": -0.7}, {"method": "revPBE", "program": "our DFT code", "values": {"volume": 29.23, "a": 13.225, "b": 7.807, "c": 13.172, "β": 108.96}, "minus_measured": {"volume": 3.47, "a": 0.533, "b": 0.315, "c": 0.528, "β": -0.54}, "volume_above_measured_percent": 13.5, "vCPU_hours": 0.63, "longest_run": "Our DFT code, revPBE single point (22 atoms, 18 k-points, spin-polarised): 53 s on 4 vCPUs (AMD EPYC)"}, {"method": "RPBE", "program": "our DFT code", "values": {"volume": 29.79, "a": 13.295, "b": 7.853, "c": 13.259, "β": 108.75}, "minus_measured": {"volume": 4.03, "a": 0.603, "b": 0.361, "c": 0.615, "β": -0.75}, "volume_above_measured_percent": 15.7, "vCPU_hours": 0.66, "longest_run": "Our DFT code, RPBE relaxation (22 atoms, 32 k-points, 9 steps): 45 s on 16 vCPUs (AMD EPYC)"}], "GGAs with dispersion forces": [{"method": "BEEF-vdW", "program": "VASP 6.6.1", "values": {"volume": 28.62, "a": 13.138, "b": 7.77, "c": 13.064, "β": 109.24}, "minus_measured": {"volume": 2.86, "a": 0.446, "b": 0.278, "c": 0.42, "β": -0.26}, "volume_above_measured_percent": 11.1}, {"method": "optB86b-vdW", "program": "VASP 6.6.1", "values": {"volume": 26.25, "a": 12.786, "b": 7.552, "c": 12.726, "β": 109.95}, "minus_measured": {"volume": 0.49, "a": 0.094, "b": 0.06, "c": 0.082, "β": 0.45}, "volume_above_measured_percent": 1.9}, {"method": "optB88-vdW", "program": "VASP 6.6.1", "values": {"volume": 26.95, "a": 12.902, "b": 7.613, "c": 12.84, "β": 109.87}, "minus_measured": {"volume": 1.19, "a": 0.21, "b": 0.121, "c": 0.196, "β": 0.37}, "volume_above_measured_percent": 4.6}, {"method": "PBE+D3", "program": "our DFT code", "values": {"volume": 25.74, "a": 12.702, "b": 7.498, "c": 12.66, "β": 110.05}, "minus_measured": {"volume": -0.02, "a": 0.01, "b": 0.006, "c": 0.016, "β": 0.55}, "volume_above_measured_percent": -0.1, "vCPU_hours": 0.68, "longest_run": "Our DFT code, PBE+D3 single point (22 atoms, 18 k-points, spin-polarised): 42 s on 4 vCPUs (AMD EPYC)"}, {"method": "rev-vdW-DF2", "program": "VASP 6.6.1", "values": {"volume": 26.42, "a": 12.816, "b": 7.566, "c": 12.753, "β": 109.94}, "minus_measured": {"volume": 0.66, "a": 0.124, "b": 0.074, "c": 0.109, "β": 0.44}, "volume_above_measured_percent": 2.6}, {"method": "revPBE+D3", "program": "our DFT code", "values": {"volume": 25.08, "a": 12.609, "b": 7.415, "c": 12.588, "β": 110.33}, "minus_measured": {"volume": -0.68, "a": -0.083, "b": -0.077, "c": -0.056, "β": 0.83}, "volume_above_measured_percent": -2.6, "vCPU_hours": 0.85, "longest_run": "Our DFT code, revPBE+D3 single point with band energies (22 atoms, 50 k-points, bands at 90 k-points): 72 s on 16 vCPUs (Intel Xeon)"}, {"method": "rVV10", "program": "VASP 6.6.1", "values": {"volume": 27.47, "a": 12.978, "b": 7.665, "c": 12.928, "β": 109.98}, "minus_measured": {"volume": 1.71, "a": 0.286, "b": 0.173, "c": 0.284, "β": 0.48}, "volume_above_measured_percent": 6.6}, {"method": "vdW-DF-cx", "program": "VASP 6.6.1", "values": {"volume": 25.63, "a": 12.662, "b": 7.513, "c": 12.624, "β": 110.14}, "minus_measured": {"volume": -0.13, "a": -0.03, "b": 0.021, "c": -0.02, "β": 0.64}, "volume_above_measured_percent": -0.5}, {"method": "vdW-DF2", "program": "VASP 6.6.1", "values": {"volume": 30.39, "a": 13.413, "b": 7.909, "c": 13.376, "β": 109.52}, "minus_measured": {"volume": 4.63, "a": 0.721, "b": 0.417, "c": 0.732, "β": 0.02}, "volume_above_measured_percent": 18.0}, {"method": "vdW-DF3-opt2", "program": "VASP 6.6.1", "values": {"volume": 26.17, "a": 12.774, "b": 7.543, "c": 12.717, "β": 110.01}, "minus_measured": {"volume": 0.41, "a": 0.082, "b": 0.051, "c": 0.073, "β": 0.51}, "volume_above_measured_percent": 1.6}], "meta-GGAs": [{"method": "LAK", "program": "VASP 6.6.1", "values": {"volume": 28.72, "a": 13.151, "b": 7.766, "c": 13.106, "β": 109.24}, "minus_measured": {"volume": 2.96, "a": 0.459, "b": 0.274, "c": 0.462, "β": -0.26}, "volume_above_measured_percent": 11.5}, {"method": "MS2", "program": "VASP 6.6.1", "values": {"volume": 26.35, "a": 12.808, "b": 7.552, "c": 12.727, "β": 109.64}, "minus_measured": {"volume": 0.59, "a": 0.116, "b": 0.06, "c": 0.083, "β": 0.14}, "volume_above_measured_percent": 2.3}, {"method": "revTPSS", "program": "VASP 6.6.1", "values": {"volume": 26.22, "a": 12.714, "b": 7.608, "c": 12.677, "β": 109.84}, "minus_measured": {"volume": 0.46, "a": 0.022, "b": 0.116, "c": 0.033, "β": 0.34}, "volume_above_measured_percent": 1.8}, {"method": "r²SCAN", "program": "our DFT code", "values": {"volume": 26.87, "a": 12.874, "b": 7.593, "c": 12.825, "β": 109.46}, "minus_measured": {"volume": 1.11, "a": 0.182, "b": 0.101, "c": 0.181, "β": -0.04}, "volume_above_measured_percent": 4.3, "vCPU_hours": 0.89, "longest_run": "Our DFT code, r²SCAN single point (22 atoms, 18 k-points, spin-polarised): 99 s on 4 vCPUs (Intel Xeon)"}, {"method": "r²SCAN", "program": "VASP 6.6.1", "values": {"volume": 26.88, "a": 12.887, "b": 7.596, "c": 12.815, "β": 109.43}, "minus_measured": {"volume": 1.12, "a": 0.195, "b": 0.104, "c": 0.171, "β": -0.07}, "volume_above_measured_percent": 4.4}, {"method": "r²SCAN", "program": "ABINIT 10.8.3", "values": {"volume": 26.84, "a": 12.884, "b": 7.593, "c": 12.801, "β": 109.4}, "minus_measured": {"volume": 1.08, "a": 0.192, "b": 0.101, "c": 0.157, "β": -0.1}, "volume_above_measured_percent": 4.2}, {"method": "r²SCAN+D3", "program": "our DFT code", "values": {"volume": 26.09, "a": 12.76, "b": 7.517, "c": 12.71, "β": 109.65}, "minus_measured": {"volume": 0.33, "a": 0.068, "b": 0.025, "c": 0.066, "β": 0.15}, "volume_above_measured_percent": 1.3, "vCPU_hours": 1.1, "longest_run": "Our DFT code, r²SCAN+D3 single point with band energies (22 atoms, 48 k-points, bands at 87 k-points): 2.0 min on 16 vCPUs (Intel Xeon)"}, {"method": "r²SCAN+D4", "program": "our DFT code", "values": {"volume": 26.3, "a": 12.794, "b": 7.535, "c": 12.74, "β": 109.59}, "minus_measured": {"volume": 0.54, "a": 0.102, "b": 0.043, "c": 0.096, "β": 0.09}, "volume_above_measured_percent": 2.1, "vCPU_hours": 0.75, "longest_run": "Our DFT code, r²SCAN+D4 single point (22 atoms, 18 k-points, spin-polarised): 62 s on 4 vCPUs (AMD EPYC)"}, {"method": "r²SCAN+rVV10", "program": "our DFT code", "values": {"volume": 26.06, "a": 12.758, "b": 7.512, "c": 12.707, "β": 109.69}, "minus_measured": {"volume": 0.3, "a": 0.066, "b": 0.02, "c": 0.063, "β": 0.19}, "volume_above_measured_percent": 1.2, "vCPU_hours": 0.97, "longest_run": "Our DFT code, r²SCAN+rVV10 single point with band energies (22 atoms, 48 k-points, bands at 87 k-points): 64 s on 16 vCPUs (AMD EPYC)"}, {"method": "SCAN", "program": "VASP 6.6.1", "values": {"volume": 26.6, "a": 12.842, "b": 7.567, "c": 12.781, "β": 109.53}, "minus_measured": {"volume": 0.84, "a": 0.15, "b": 0.075, "c": 0.137, "β": 0.03}, "volume_above_measured_percent": 3.3}], "hybrid functionals": [{"method": "B3LYP", "program": "our DFT code", "values": {"volume": 29.36, "a": 13.222, "b": 7.827, "c": 13.194, "β": 108.86}, "minus_measured": {"volume": 3.6, "a": 0.53, "b": 0.335, "c": 0.55, "β": -0.64}, "volume_above_measured_percent": 14.0, "vCPU_hours": 7.9, "longest_run": "Our DFT code, B3LYP single point (22 atoms, 15 k-points): 6.9 min on 16 vCPUs (Intel Xeon)"}, {"method": "HSE06", "program": "our DFT code", "values": {"volume": 27.31, "a": 12.933, "b": 7.646, "c": 12.864, "β": 109.16}, "minus_measured": {"volume": 1.55, "a": 0.241, "b": 0.154, "c": 0.22, "β": -0.34}, "volume_above_measured_percent": 6.0, "vCPU_hours": 9.7, "longest_run": "Our DFT code, HSE06 single point (22 atoms, 15 k-points, spin-polarised): 8.3 min on 32 vCPUs (AMD EPYC)"}, {"method": "HSE06", "program": "VASP 6.6.1", "values": {"volume": 27.35, "a": 12.95, "b": 7.63, "c": 12.886, "β": 109.09}, "minus_measured": {"volume": 1.59, "a": 0.258, "b": 0.138, "c": 0.242, "β": -0.41}, "volume_above_measured_percent": 6.2}, {"method": "HSE06+D3", "program": "our DFT code", "values": {"volume": 25.11, "a": 12.612, "b": 7.419, "c": 12.555, "β": 109.85}, "minus_measured": {"volume": -0.65, "a": -0.08, "b": -0.073, "c": -0.089, "β": 0.35}, "volume_above_measured_percent": -2.5, "vCPU_hours": 6.7, "longest_run": "Our DFT code, HSE06+D3 single point (22 atoms, 15 k-points): 5.1 min on 16 vCPUs (AMD EPYC)"}, {"method": "HSEsol", "program": "our DFT code", "values": {"volume": 25.86, "a": 12.717, "b": 7.501, "c": 12.651, "β": 109.49}, "minus_measured": {"volume": 0.1, "a": 0.025, "b": 0.009, "c": 0.007, "β": -0.01}, "volume_above_measured_percent": 0.4, "vCPU_hours": 27, "longest_run": "Our DFT code, HSEsol relaxation (22 atoms, 15 k-points, 5 steps): 41 min on 16 vCPUs (Intel Xeon)"}, {"method": "PBE0", "program": "our DFT code", "values": {"volume": 27.23, "a": 12.92, "b": 7.64, "c": 12.85, "β": 109.16}, "minus_measured": {"volume": 1.47, "a": 0.228, "b": 0.148, "c": 0.206, "β": -0.34}, "volume_above_measured_percent": 5.7, "vCPU_hours": 11, "longest_run": "Our DFT code, PBE0 single point (22 atoms, 15 k-points): 11 min on 16 vCPUs (Intel Xeon)"}, {"method": "r²SCAN0", "program": "our DFT code", "values": {"volume": 26.74, "a": 12.841, "b": 7.596, "c": 12.778, "β": 109.28}, "minus_measured": {"volume": 0.98, "a": 0.149, "b": 0.104, "c": 0.134, "β": -0.22}, "volume_above_measured_percent": 3.8, "vCPU_hours": 9.2, "longest_run": "Our DFT code, r²SCAN0 single point (22 atoms, 15 k-points): 8.8 min on 16 vCPUs (AMD EPYC)"}, {"method": "r²SCANh", "program": "our DFT code", "values": {"volume": 26.81, "a": 12.865, "b": 7.592, "c": 12.805, "β": 109.37}, "minus_measured": {"volume": 1.05, "a": 0.173, "b": 0.1, "c": 0.161, "β": -0.13}, "volume_above_measured_percent": 4.1, "vCPU_hours": 13, "longest_run": "Our DFT code, r²SCANh single point (22 atoms, 15 k-points, spin-polarised): 14 min on 32 vCPUs (Intel Xeon)"}]}, "without_a_value": [{"methods": ["r²SCAN-L in VASP"], "why": "Our set-up doesn't run it."}, {"methods": ["OFR2 in VASP"], "why": "Our set-up doesn't run it."}]}